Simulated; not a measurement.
{"formula": "BeO", "space_group": "P6_3mc", "property": "permittivity and refractive index", "units": {}, "notes": ["A static permittivity can change greatly with temperature where a phonon is soft.", "The starting structure is a measured one from the Crystallography Open Database, with 4 atoms in the primitive cell.", "A method without structure_from relaxed the crystal itself. Its time sums all of its runs on this crystal, with any search of magnetic orders. A method with structure_from starts from that ground state, whose runs its time leaves out, and so does one with relaxed_again_from, which then relaxes the crystal by its own method. Runs on elements and free atoms, which many crystals share, are mostly left out too. Machines differ, so like runs' times can differ severalfold. K-points are counted before symmetry."], "measured": [{"quantity": "static permittivity", "value": 7.16, "conditions": "a mean over directions, by the two-terminal method", "source": "quoted by Shannon et al., American Mineralogist, 1992"}], "calculated": {"the local density approximation": [{"method": "LDA", "program": "our DFT code", "structure_from": "LDA", "calculation": "the dielectric response", "values": {"static permittivity": 6.82}, "details": {"static permittivity": "a mean over directions, with 6.58 along a and 7.31 along c of the calculated P6_3mc cell"}, "minus_measured": {"static permittivity": -0.34}, "vCPU_hours": 0.0067, "longest_run": "Our DFT code, LDA DFPT Γ-point phonons, permittivity and Born charges with their ground state (4 atoms, 486 k-points): 6 s on 4 vCPUs (Intel Xeon)"}], "GGAs": [{"method": "BLYP", "program": "our DFT code", "structure_from": "BLYP", "calculation": "the dielectric response", "values": {"static permittivity": 7.48}, "details": {"static permittivity": "a mean over directions, with 7.17 along a and 8.11 along c of the calculated P6_3mc cell"}, "minus_measured": {"static permittivity": 0.32}, "vCPU_hours": 0.0067, "longest_run": "Our DFT code, BLYP DFPT Γ-point phonons, permittivity and Born charges with their ground state (4 atoms, 405 k-points): 6 s on 4 vCPUs (Intel Xeon)"}, {"method": "PBE", "program": "our DFT code", "structure_from": "PBE", "calculation": "the dielectric response", "values": {"static permittivity": 7.34}, "details": {"static permittivity": "a mean over directions, with 7.04 along a and 7.92 along c of the calculated P6_3mc cell"}, "minus_measured": {"static permittivity": 0.18}, "vCPU_hours": 0.03, "longest_run": "Our DFT code, PBE DFPT Γ-point phonons, permittivity and Born charges with their ground state (4 atoms, 405 k-points, 600-point k-mesh for the field's response in a reduced basis): 27 s on 4 vCPUs (Intel Xeon)"}, {"method": "PBEsol", "program": "our DFT code", "structure_from": "PBEsol", "calculation": "the dielectric response", "values": {"static permittivity": 7.1}, "details": {"static permittivity": "a mean over directions, with 6.83 along a and 7.63 along c of the calculated P6_3mc cell"}, "minus_measured": {"static permittivity": -0.06}, "vCPU_hours": 0.0089, "longest_run": "Our DFT code, PBEsol DFPT Γ-point phonons, permittivity and Born charges with their ground state (4 atoms, 486 k-points): 8 s on 4 vCPUs (Intel Xeon)"}, {"method": "revPBE", "program": "our DFT code", "structure_from": "revPBE", "calculation": "the dielectric response", "values": {"static permittivity": 7.53}, "details": {"static permittivity": "a mean over directions, with 7.22 along a and 8.16 along c of the calculated P6_3mc cell"}, "minus_measured": {"static permittivity": 0.37}, "vCPU_hours": 0.01, "longest_run": "Our DFT code, revPBE DFPT Γ-point phonons, permittivity and Born charges with their ground state (4 atoms, 405 k-points, 600-point k-mesh for the field's response in a reduced basis): 9 s on 4 vCPUs (Intel Xeon)"}, {"method": "RPBE", "program": "our DFT code", "structure_from": "RPBE", "calculation": "the dielectric response", "values": {"static permittivity": 7.58}, "details": {"static permittivity": "a mean over directions, with 7.26 along a and 8.22 along c of the calculated P6_3mc cell"}, "minus_measured": {"static permittivity": 0.42}, "vCPU_hours": 0.01, "longest_run": "Our DFT code, RPBE DFPT Γ-point phonons, permittivity and Born charges with their ground state (4 atoms, 405 k-points, 600-point k-mesh for the field's response in a reduced basis): 9 s on 4 vCPUs (Intel Xeon)"}], "GGAs with dispersion forces": [{"method": "PBE+D3", "program": "our DFT code", "structure_from": "PBE+D3", "calculation": "the dielectric response", "values": {"static permittivity": 7.07}, "details": {"static permittivity": "a mean over directions, with 6.8 along a and 7.61 along c of the calculated P6_3mc cell"}, "minus_measured": {"static permittivity": -0.09}, "vCPU_hours": 0.032, "longest_run": "Our DFT code, PBE+D3 DFPT Γ-point phonons, permittivity and Born charges with their ground state (4 atoms, 486 k-points): 29 s on 4 vCPUs (Intel Xeon)"}, {"method": "revPBE+D3", "program": "our DFT code", "structure_from": "revPBE+D3", "calculation": "the dielectric response", "values": {"static permittivity": 6.98}, "details": {"static permittivity": "a mean over directions, with 6.72 along a and 7.5 along c of the calculated P6_3mc cell"}, "minus_measured": {"static permittivity": -0.18}, "vCPU_hours": 0.017, "longest_run": "Our DFT code, revPBE+D3 DFPT Γ-point phonons, permittivity and Born charges with their ground state (4 atoms, 486 k-points): 15 s on 4 vCPUs (Intel Xeon)"}], "meta-GGAs": [{"method": "r²SCAN", "program": "our DFT code", "structure_from": "r²SCAN", "calculation": "the dielectric response", "values": {"static permittivity": 6.95}, "details": {"static permittivity": "a mean over directions, with 6.69 along a and 7.47 along c of the calculated P6_3mc cell"}, "minus_measured": {"static permittivity": -0.21}, "vCPU_hours": 0.011, "longest_run": "Our DFT code, r²SCAN DFPT Γ-point phonons, permittivity and Born charges with their ground state (4 atoms, 486 k-points): 10 s on 4 vCPUs (Intel Xeon)"}, {"method": "r²SCAN", "program": "VASP 6.6.1", "structure_from": "r²SCAN", "calculation": "the dielectric response", "notes": ["VASP calculated the response to a field from finite fields, and the vibrations at Γ from displacements in r²SCAN, for the crystal as our DFT code relaxed it."], "values": {"static permittivity": 7.32}, "details": {"static permittivity": "a mean over directions, with 7.04 along a and 7.9 along c of the calculated P6_3mc cell"}, "minus_measured": {"static permittivity": 0.16}}, {"method": "r²SCAN+D3", "program": "our DFT code", "structure_from": "r²SCAN+D3", "calculation": "the dielectric response", "values": {"static permittivity": 6.83}, "details": {"static permittivity": "a mean over directions, with 6.58 along a and 7.33 along c of the calculated P6_3mc cell"}, "minus_measured": {"static permittivity": -0.33}, "vCPU_hours": 0.02, "longest_run": "Our DFT code, r²SCAN+D3 DFPT Γ-point phonons, permittivity and Born charges with their ground state (4 atoms, 486 k-points): 18 s on 4 vCPUs (Intel Xeon)"}, {"method": "r²SCAN+D4", "program": "our DFT code", "structure_from": "r²SCAN+D4", "calculation": "the dielectric response", "values": {"static permittivity": 6.87}, "details": {"static permittivity": "a mean over directions, with 6.62 along a and 7.38 along c of the calculated P6_3mc cell"}, "minus_measured": {"static permittivity": -0.29}, "vCPU_hours": 0.031, "longest_run": "Our DFT code, r²SCAN DFPT permittivity and Born charges with their ground state (4 atoms, 486 k-points): 18 s on 4 vCPUs (Intel Xeon)"}, {"method": "r²SCAN+rVV10", "program": "our DFT code", "structure_from": "r²SCAN+rVV10", "calculation": "the dielectric response", "values": {"static permittivity": 6.89}, "details": {"static permittivity": "a mean over directions, with 6.64 along a and 7.39 along c of the calculated P6_3mc cell"}, "minus_measured": {"static permittivity": -0.27}, "vCPU_hours": 0.049, "longest_run": "Our DFT code, r²SCAN+rVV10 finite-difference Γ-point phonons with their ground state (4 atoms, 486 k-points): 33 s on 4 vCPUs (Intel Xeon)"}], "hybrid functionals": [{"method": "B3LYP", "program": "our DFT code", "structure_from": "B3LYP", "calculation": "the dielectric response", "values": {"static permittivity": 7.09}, "details": {"static permittivity": "a mean over directions, with 6.81 along a and 7.64 along c of the calculated P6_3mc cell"}, "minus_measured": {"static permittivity": -0.07}, "vCPU_hours": 0.24, "longest_run": "Our DFT code, B3LYP DFPT Γ-point phonons with their ground state (4 atoms, 486 k-points): 40 s on 16 vCPUs (Intel Xeon)"}, {"method": "HSE06", "program": "our DFT code", "structure_from": "HSE06", "calculation": "the dielectric response", "values": {"static permittivity": 6.91}, "details": {"static permittivity": "a mean over directions, with 6.64 along a and 7.43 along c of the calculated P6_3mc cell"}, "minus_measured": {"static permittivity": -0.25}, "vCPU_hours": 0.56, "longest_run": "Our DFT code, HSE06 DFPT permittivity and Born charges with their ground state (4 atoms, 144 k-points, 144-point k-mesh for the field's response in a reduced basis, 75-point k-mesh for the exact exchange in that response): 93 s on 16 vCPUs (Intel Xeon)"}, {"method": "HSE06+D3", "program": "our DFT code", "structure_from": "HSE06+D3", "calculation": "the dielectric response", "values": {"static permittivity": 6.68}, "details": {"static permittivity": "a mean over directions, with 6.44 along a and 7.17 along c of the calculated P6_3mc cell"}, "minus_measured": {"static permittivity": -0.48}, "vCPU_hours": 0.27, "longest_run": "Our DFT code, HSE06+D3 DFPT Γ-point phonons with their ground state (4 atoms, 486 k-points): 28 s on 16 vCPUs (Intel Xeon)"}, {"method": "HSEsol", "program": "our DFT code", "structure_from": "HSEsol", "calculation": "the dielectric response", "values": {"static permittivity": 6.77}, "details": {"static permittivity": "a mean over directions, with 6.51 along a and 7.27 along c of the calculated P6_3mc cell"}, "minus_measured": {"static permittivity": -0.39}, "vCPU_hours": 0.47, "longest_run": "Our DFT code, HSEsol DFPT Γ-point phonons with their ground state (4 atoms, 486 k-points): 77 s on 16 vCPUs (Intel Xeon)"}, {"method": "PBE0", "program": "our DFT code", "structure_from": "PBE0", "calculation": "the dielectric response", "values": {"static permittivity": 6.92}, "details": {"static permittivity": "a mean over directions, with 6.66 along a and 7.45 along c of the calculated P6_3mc cell"}, "minus_measured": {"static permittivity": -0.24}, "vCPU_hours": 0.16, "longest_run": "Our DFT code, PBE0 DFPT Γ-point phonons with their ground state (4 atoms, 486 k-points): 26 s on 16 vCPUs (Intel Xeon)"}, {"method": "r²SCAN0", "program": "our DFT code", "structure_from": "r²SCAN0", "calculation": "the dielectric response", "values": {"static permittivity": 6.73}, "details": {"static permittivity": "a mean over directions, with 6.48 along a and 7.23 along c of the calculated P6_3mc cell"}, "minus_measured": {"static permittivity": -0.43}, "vCPU_hours": 0.2, "longest_run": "Our DFT code, r²SCAN0 DFPT Γ-point phonons with their ground state (4 atoms, 486 k-points): 31 s on 16 vCPUs (Intel Xeon)"}, {"method": "r²SCANh", "program": "our DFT code", "structure_from": "r²SCANh", "calculation": "the dielectric response", "values": {"static permittivity": 6.86}, "details": {"static permittivity": "a mean over directions, with 6.6 along a and 7.37 along c of the calculated P6_3mc cell"}, "minus_measured": {"static permittivity": -0.3}, "vCPU_hours": 0.62, "longest_run": "Our DFT code, r²SCANh DFPT Γ-point phonons with their ground state (4 atoms, 486 k-points): 1.9 min on 16 vCPUs (Intel Xeon)"}]}}